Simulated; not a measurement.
{"formula": "BaNiF4", "space_group": "Cmc2_1", "property": "magnetic order and moments", "units": {"spin moment of Ni": "μB"}, "notes": ["A real order can be non-collinear, or repeat over a longer distance than any of the few arrangements that are calculated.", "An ordered moment that is measured by neutrons includes the orbital part, and in an antiferromagnet is lowered by zero-point fluctuations of the spins, while a calculated one is the spin within a sphere.", "An atom's calculated moment is the spin within a sphere whose radius is about 0.4 of its shortest bond. That isn't what is measured: in an ionic crystal it leaves out part of the ion's spin, a tenth in one test. So no difference from a measured moment is worked out.", "A calculated order is given here only by its sort, so an antiferromagnetic one may have another pattern than the measured one.", "The measured volume is a single paper's, mostly at room temperature, and other papers' can differ from it by 1 or 2%.", "A ground state's magnetic order is among collinear orders.", "A ground state's spin moment of Ni is of the spin within an atomic sphere.", "A hybrid's magnetic order is among a few collinear orders from r²SCAN's search.", "The starting structure is a measured one from the Crystallography Open Database, with 12 atoms in the primitive cell.", "The ground states with a U are in r²SCAN+U (U = 2.4 eV on Ni) and PBE+U (U = 6.2 eV on Ni).", "Each ground state has the lowest of a few collinear magnetic orders, which needn't be the real crystal's.", "A method without structure_from relaxed the crystal itself. Its time sums all of its runs on this crystal, with any search of magnetic orders. A method with structure_from starts from that ground state, whose runs its time leaves out, and so does one with relaxed_again_from, which then relaxes the crystal by its own method. Runs on elements and free atoms, which many crystals share, are mostly left out too. Machines differ, so like runs' times can differ severalfold. K-points are counted before symmetry."], "measured": [{"quantity": "magnetic order", "value": "antiferromagnetic", "conditions": "with neighbouring moments antiparallel within puckered sheets, at 4.2 K, by neutron diffraction, on a powder", "source": "Cox et al., Journal of Applied Physics, 1970"}, {"quantity": "ordered moment of Ni", "value": 2, "conditions": "roughly, at 4.2 K, by neutron diffraction, on a powder", "source": "Cox et al., Journal of Applied Physics, 1970"}], "calculated": {"the local density approximation": [{"method": "LDA", "program": "dft", "values": {"magnetic order": "antiferromagnetic", "spin moment of Ni": 1.45}, "volume_above_measured_percent": -8.7, "vCPU_hours": 1.2, "longest_run": "LDA single point with band energies (24 atoms, 120 k-points, bands at 92 k-points, spin-polarised): 88 s on 16 vCPUs (Intel Xeon)"}], "GGAs": [{"method": "BLYP", "program": "dft", "values": {"magnetic order": "antiferromagnetic", "spin moment of Ni": 1.59}, "volume_above_measured_percent": 7.8, "vCPU_hours": 0.99, "longest_run": "BLYP single point with band energies (24 atoms, 120 k-points, bands at 84 k-points, spin-polarised): 80 s on 16 vCPUs (Intel Xeon)"}, {"method": "PBE", "program": "dft", "values": {"magnetic order": "antiferromagnetic", "spin moment of Ni": 1.59}, "volume_above_measured_percent": 4.0, "vCPU_hours": 0.97, "longest_run": "PBE single point with band energies (24 atoms, 120 k-points, bands at 85 k-points, spin-polarised): 74 s on 16 vCPUs (Intel Xeon)"}, {"method": "PBEsol", "program": "dft", "values": {"magnetic order": "antiferromagnetic", "spin moment of Ni": 1.54}, "volume_above_measured_percent": -2.5, "vCPU_hours": 1.0, "longest_run": "PBEsol single point with band energies (24 atoms, 120 k-points, bands at 87 k-points, spin-polarised): 55 s on 16 vCPUs (AMD EPYC)"}, {"method": "revPBE", "program": "dft", "values": {"magnetic order": "antiferromagnetic", "spin moment of Ni": 1.61}, "volume_above_measured_percent": 9.0, "vCPU_hours": 0.92, "longest_run": "revPBE single point with band energies (24 atoms, 120 k-points, bands at 85 k-points, spin-polarised): 67 s on 16 vCPUs (Intel Xeon)"}, {"method": "RPBE", "program": "dft", "values": {"magnetic order": "antiferromagnetic", "spin moment of Ni": 1.62}, "volume_above_measured_percent": 10.6, "vCPU_hours": 0.94, "longest_run": "RPBE single point with band energies (24 atoms, 120 k-points, bands at 85 k-points, spin-polarised): 79 s on 16 vCPUs (Intel Xeon)"}], "GGAs with dispersion forces": [{"method": "PBE+D3", "program": "dft", "values": {"magnetic order": "antiferromagnetic", "spin moment of Ni": 1.58}, "volume_above_measured_percent": 1.6, "vCPU_hours": 1.1, "longest_run": "PBE+D3 single point (24 atoms, 120 k-points, spin-polarised): 73 s on 16 vCPUs (Intel Xeon)"}, {"method": "revPBE+D3", "program": "dft", "values": {"magnetic order": "antiferromagnetic", "spin moment of Ni": 1.6}, "volume_above_measured_percent": 4.5, "vCPU_hours": 1.6, "longest_run": "revPBE+D3 single point with band energies (24 atoms, 120 k-points, bands at 85 k-points, spin-polarised): 3.8 min on 16 vCPUs (Intel Xeon)"}], "meta-GGAs": [{"method": "r²SCAN", "program": "dft", "values": {"magnetic order": "antiferromagnetic", "spin moment of Ni": 1.68}, "volume_above_measured_percent": -0.8, "vCPU_hours": 1.1, "longest_run": "r²SCAN single point with band energies (24 atoms, 120 k-points, bands at 85 k-points, spin-polarised): 1.8 min on 16 vCPUs (Intel Xeon)"}, {"method": "r²SCAN+D3", "program": "dft", "values": {"magnetic order": "antiferromagnetic", "spin moment of Ni": 1.68}, "volume_above_measured_percent": -2.1, "vCPU_hours": 0.9, "longest_run": "r²SCAN+D3 relaxation (12 atoms, 48 k-points, spin-polarised, 6 steps): 57 s on 4 vCPUs (Intel Xeon)"}, {"method": "r²SCAN+D4", "program": "dft", "values": {"magnetic order": "antiferromagnetic", "spin moment of Ni": 1.68}, "volume_above_measured_percent": -1.6, "vCPU_hours": 1.0, "longest_run": "r²SCAN+D4 single point with band energies (24 atoms, 120 k-points, bands at 85 k-points, spin-polarised): 64 s on 16 vCPUs (Intel Xeon)"}, {"method": "r²SCAN+rVV10", "program": "dft", "values": {"magnetic order": "antiferromagnetic", "spin moment of Ni": 1.68}, "volume_above_measured_percent": -3.2, "vCPU_hours": 1.2, "longest_run": "r²SCAN+rVV10 single point with band energies (24 atoms, 120 k-points, bands at 85 k-points, spin-polarised): 69 s on 16 vCPUs (Intel Xeon)"}], "functionals with a Hubbard U": [{"method": "PBE+U", "program": "dft", "values": {"magnetic order": "antiferromagnetic", "spin moment of Ni": 1.74}, "volume_above_measured_percent": 5.8, "vCPU_hours": 1.3, "longest_run": "PBE+U single point with band energies (24 atoms, 120 k-points, bands at 21 k-points, spin-polarised): 2.3 min on 16 vCPUs (Intel Xeon)"}, {"method": "r²SCAN+U", "program": "dft", "values": {"magnetic order": "antiferromagnetic", "spin moment of Ni": 1.73}, "volume_above_measured_percent": 0.0, "vCPU_hours": 1.1, "longest_run": "r²SCAN+U single point with band energies (24 atoms, 120 k-points, bands at 84 k-points, spin-polarised): 91 s on 16 vCPUs (Intel Xeon)"}], "hybrid functionals": [{"method": "B3LYP", "program": "dft", "values": {"magnetic order": "antiferromagnetic", "spin moment of Ni": 1.73}, "volume_above_measured_percent": 4.8, "vCPU_hours": 5.6, "longest_run": "B3LYP single point (24 atoms, 18 k-points, spin-polarised): 5.5 min on 16 vCPUs (Intel Xeon)"}, {"method": "HSE06", "program": "dft", "values": {"magnetic order": "antiferromagnetic", "spin moment of Ni": 1.74}, "volume_above_measured_percent": 2.0, "vCPU_hours": 4.7, "longest_run": "HSE06 single point (24 atoms, 18 k-points, spin-polarised): 4.0 min on 16 vCPUs (AMD EPYC)"}, {"method": "HSE06+D3", "program": "dft", "values": {"magnetic order": "antiferromagnetic", "spin moment of Ni": 1.74}, "volume_above_measured_percent": -1.1, "vCPU_hours": 8.0, "longest_run": "HSE06+D3 single point (24 atoms, 18 k-points, spin-polarised): 7.5 min on 16 vCPUs (AMD EPYC)"}, {"method": "HSEsol", "program": "dft", "values": {"magnetic order": "antiferromagnetic", "spin moment of Ni": 1.73}, "volume_above_measured_percent": -2.7, "vCPU_hours": 32, "longest_run": "HSEsol relaxation (24 atoms, 18 k-points, spin-polarised, 8 steps): 89 min on 16 vCPUs (Intel Xeon)"}, {"method": "PBE0", "program": "dft", "values": {"magnetic order": "antiferromagnetic", "spin moment of Ni": 1.74}, "volume_above_measured_percent": 1.8, "vCPU_hours": 6.8, "longest_run": "PBE0 relaxation (24 atoms, 18 k-points, spin-polarised, 6 steps): 6.1 min on 16 vCPUs (AMD EPYC)"}, {"method": "r²SCAN0", "program": "dft", "values": {"magnetic order": "antiferromagnetic", "spin moment of Ni": 1.76}, "volume_above_measured_percent": -1.3, "vCPU_hours": 4.5, "longest_run": "r²SCAN0 single point (24 atoms, 18 k-points, spin-polarised): 3.2 min on 16 vCPUs (AMD EPYC)"}, {"method": "r²SCANh", "program": "dft", "values": {"magnetic order": "antiferromagnetic", "spin moment of Ni": 1.72}, "volume_above_measured_percent": -1.0, "vCPU_hours": 5.3, "longest_run": "r²SCANh single point (24 atoms, 18 k-points, spin-polarised): 5.5 min on 16 vCPUs (AMD EPYC)"}]}}